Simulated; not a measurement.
{"formula": "Fe3Al2Si4", "space_group": "Cmcm", "property": "cell", "units": {"volume": "Å³ per atom", "a": "Å", "b": "Å", "c": "Å"}, "notes": ["The measured volume is a single paper's, mostly at room temperature, and other papers' can differ from it by 1 or 2%.", "A calculated cell leaves out zero-point and thermal expansion, unless its method names them.", "The starting structure is a measured one from the Crystallography Open Database, with 18 atoms in the primitive cell.", "Each ground state has the lowest of a few collinear magnetic orders, which needn't be the real crystal's.", "A method without structure_from relaxed the crystal itself. Its time sums all of its runs on this crystal, with any search of magnetic orders. A method with structure_from starts from that ground state, whose runs its time leaves out, and so does one with relaxed_again_from, which then relaxes the crystal by its own method. Runs on elements and free atoms, which many crystals share, are mostly left out too. Machines differ, so like runs' times can differ severalfold. K-points are counted before symmetry."], "measured": [{"quantity": "volume", "value": 12.81, "conditions": "at 293 K", "source": "Yanson et al., Acta Crystallographica C, 1996; COD 2005762"}, {"quantity": "a", "value": 3.669, "conditions": "at 293 K", "source": "Yanson et al., Acta Crystallographica C, 1996; COD 2005762"}, {"quantity": "b", "value": 12.385, "conditions": "at 293 K", "source": "Yanson et al., Acta Crystallographica C, 1996; COD 2005762"}, {"quantity": "c", "value": 10.147, "conditions": "at 293 K", "source": "Yanson et al., Acta Crystallographica C, 1996; COD 2005762"}], "calculated": {"learned potentials": [{"method": "MACE-MPA-0 (a learned potential that was trained on PBE), at its own relaxed structure and not DFT's", "program": "UPET 0.3.1; MACE 0.3.16; ASE 3.30", "calculation": "a look by learned potentials", "values": {"volume": 12.24}, "minus_measured": {"volume": -0.57}, "vCPU_hours": 0.91, "longest_run": "The learned potentials MACE-MPA-0, PET-MAD, PET-OMat and PET-OMATPES, relaxation in each (51 atoms): 73 s on 4 vCPUs (AMD EPYC)", "time_is_shared_with": ["PET-OMATPES", "PET-OMat"]}, {"method": "PET-OMat (a learned potential that was trained on PBE), at its own relaxed structure and not DFT's", "program": "UPET 0.3.1; MACE 0.3.16; ASE 3.30", "calculation": "a look by learned potentials", "values": {"volume": 12.5}, "minus_measured": {"volume": -0.31}, "vCPU_hours": 0.91, "longest_run": "The learned potentials MACE-MPA-0, PET-MAD, PET-OMat and PET-OMATPES, relaxation in each (51 atoms): 73 s on 4 vCPUs (AMD EPYC)", "time_is_shared_with": ["PET-OMATPES", "MACE-MPA-0"]}, {"method": "PET-OMATPES (a learned potential that was trained on r²SCAN), at its own relaxed structure and not DFT's", "program": "UPET 0.3.1; MACE 0.3.16; ASE 3.30", "calculation": "a look by learned potentials", "values": {"volume": 12.17}, "minus_measured": {"volume": -0.64}, "vCPU_hours": 0.91, "longest_run": "The learned potentials MACE-MPA-0, PET-MAD, PET-OMat and PET-OMATPES, relaxation in each (51 atoms): 73 s on 4 vCPUs (AMD EPYC)", "time_is_shared_with": ["PET-OMat", "MACE-MPA-0"]}], "the local density approximation": [{"method": "LDA", "program": "our DFT code", "values": {"volume": 11.88, "a": 3.599, "b": 12.006, "c": 9.899}, "minus_measured": {"volume": -0.93, "a": -0.07, "b": -0.379, "c": -0.248}, "volume_above_measured_percent": -7.2, "magnetic_order": "none", "vCPU_hours": 0.88, "longest_run": "Our DFT code, LDA single point (18 atoms, 180 k-points, spin-polarised, light settings): 36 s on 4 vCPUs (AMD EPYC)"}], "GGAs": [{"method": "AM05", "program": "VASP 6.6.1", "values": {"volume": 12.12, "a": 3.624, "b": 12.09, "c": 9.955}, "minus_measured": {"volume": -0.69, "a": -0.045, "b": -0.295, "c": -0.192}, "volume_above_measured_percent": -5.4, "magnetic_order": "none"}, {"method": "BLYP", "program": "our DFT code", "values": {"volume": 13.01, "a": 3.68, "b": 12.4, "c": 10.261}, "minus_measured": {"volume": 0.2, "a": 0.011, "b": 0.015, "c": 0.114}, "volume_above_measured_percent": 1.5, "magnetic_order": "none", "vCPU_hours": 0.83, "longest_run": "Our DFT code, BLYP single point (18 atoms, 144 k-points, spin-polarised, light settings): 41 s on 4 vCPUs (AMD EPYC)"}, {"method": "PBE", "program": "VASP 6.6.1", "values": {"volume": 12.5, "a": 3.654, "b": 12.221, "c": 10.078}, "minus_measured": {"volume": -0.31, "a": -0.015, "b": -0.164, "c": -0.069}, "volume_above_measured_percent": -2.4, "magnetic_order": "none"}, {"method": "PBE", "program": "our DFT code", "values": {"volume": 12.5, "a": 3.655, "b": 12.217, "c": 10.076}, "minus_measured": {"volume": -0.31, "a": -0.014, "b": -0.168, "c": -0.071}, "volume_above_measured_percent": -2.4, "magnetic_order": "none", "vCPU_hours": 0.94, "longest_run": "Our DFT code, PBE single point (18 atoms, 180 k-points, spin-polarised, light settings): 42 s on 4 vCPUs (AMD EPYC)"}, {"method": "PBEsol", "program": "our DFT code", "values": {"volume": 12.17, "a": 3.629, "b": 12.101, "c": 9.975}, "minus_measured": {"volume": -0.64, "a": -0.04, "b": -0.284, "c": -0.172}, "volume_above_measured_percent": -5.0, "magnetic_order": "none", "vCPU_hours": 0.8, "longest_run": "Our DFT code, PBEsol single point (18 atoms, 144 k-points, spin-polarised, light settings): 38 s on 4 vCPUs (AMD EPYC)"}, {"method": "PBEsol", "program": "VASP 6.6.1", "values": {"volume": 12.18, "a": 3.628, "b": 12.112, "c": 9.98}, "minus_measured": {"volume": -0.63, "a": -0.041, "b": -0.273, "c": -0.167}, "volume_above_measured_percent": -4.9, "magnetic_order": "none"}, {"method": "revPBE", "program": "our DFT code", "values": {"volume": 12.67, "a": 3.671, "b": 12.273, "c": 10.122}, "minus_measured": {"volume": -0.14, "a": 0.002, "b": -0.112, "c": -0.025}, "volume_above_measured_percent": -1.1, "magnetic_order": "none", "vCPU_hours": 0.88, "longest_run": "Our DFT code, revPBE single point (18 atoms, 144 k-points, spin-polarised, light settings): 45 s on 4 vCPUs (AMD EPYC)"}, {"method": "RPBE", "program": "our DFT code", "values": {"volume": 12.73, "a": 3.676, "b": 12.293, "c": 10.139}, "minus_measured": {"volume": -0.08, "a": 0.007, "b": -0.092, "c": -0.008}, "volume_above_measured_percent": -0.6, "magnetic_order": "none", "vCPU_hours": 0.86, "longest_run": "Our DFT code, RPBE single point (18 atoms, 144 k-points, spin-polarised, light settings): 42 s on 4 vCPUs (AMD EPYC)"}], "GGAs with dispersion forces": [{"method": "BEEF-vdW", "program": "VASP 6.6.1", "values": {"volume": 12.48, "a": 3.652, "b": 12.216, "c": 10.072}, "minus_measured": {"volume": -0.33, "a": -0.017, "b": -0.169, "c": -0.075}, "volume_above_measured_percent": -2.5, "magnetic_order": "none"}, {"method": "optB86b-vdW", "program": "VASP 6.6.1", "values": {"volume": 12.38, "a": 3.641, "b": 12.181, "c": 10.048}, "minus_measured": {"volume": -0.43, "a": -0.028, "b": -0.204, "c": -0.099}, "volume_above_measured_percent": -3.3, "magnetic_order": "none"}, {"method": "optB88-vdW", "program": "VASP 6.6.1", "values": {"volume": 12.56, "a": 3.65, "b": 12.246, "c": 10.114}, "minus_measured": {"volume": -0.25, "a": -0.019, "b": -0.139, "c": -0.033}, "volume_above_measured_percent": -2.0, "magnetic_order": "none"}, {"method": "PBE+D3", "program": "our DFT code", "values": {"volume": 12.1, "a": 3.624, "b": 12.074, "c": 9.957}, "minus_measured": {"volume": -0.71, "a": -0.045, "b": -0.311, "c": -0.19}, "volume_above_measured_percent": -5.5, "magnetic_order": "none", "vCPU_hours": 0.82, "longest_run": "Our DFT code, PBE+D3 single point (18 atoms, 162 k-points, spin-polarised, light settings): 45 s on 4 vCPUs (AMD EPYC)"}, {"method": "rev-vdW-DF2", "program": "VASP 6.6.1", "values": {"volume": 12.39, "a": 3.641, "b": 12.187, "c": 10.054}, "minus_measured": {"volume": -0.42, "a": -0.028, "b": -0.198, "c": -0.093}, "volume_above_measured_percent": -3.2, "magnetic_order": "none"}, {"method": "revPBE+D3", "program": "our DFT code", "values": {"volume": 11.9, "a": 3.609, "b": 12.002, "c": 9.891}, "minus_measured": {"volume": -0.91, "a": -0.06, "b": -0.383, "c": -0.256}, "volume_above_measured_percent": -7.1, "magnetic_order": "none", "vCPU_hours": 0.9, "longest_run": "Our DFT code, revPBE+D3 single point (18 atoms, 180 k-points, spin-polarised, light settings): 49 s on 4 vCPUs (AMD EPYC)"}, {"method": "rVV10", "program": "VASP 6.6.1", "values": {"volume": 12.65, "a": 3.663, "b": 12.275, "c": 10.123}, "minus_measured": {"volume": -0.16, "a": -0.006, "b": -0.11, "c": -0.024}, "volume_above_measured_percent": -1.3, "magnetic_order": "none"}, {"method": "vdW-DF-cx", "program": "VASP 6.6.1", "values": {"volume": 12.29, "a": 3.636, "b": 12.15, "c": 10.016}, "minus_measured": {"volume": -0.52, "a": -0.033, "b": -0.235, "c": -0.131}, "volume_above_measured_percent": -4.0, "magnetic_order": "none"}, {"method": "vdW-DF2", "program": "VASP 6.6.1", "values": {"volume": 13.18, "a": 3.689, "b": 12.475, "c": 10.312}, "minus_measured": {"volume": 0.37, "a": 0.02, "b": 0.09, "c": 0.165}, "volume_above_measured_percent": 2.9, "magnetic_order": "none"}, {"method": "vdW-DF3-opt2", "program": "VASP 6.6.1", "values": {"volume": 12.36, "a": 3.638, "b": 12.175, "c": 10.044}, "minus_measured": {"volume": -0.45, "a": -0.031, "b": -0.21, "c": -0.103}, "volume_above_measured_percent": -3.5, "magnetic_order": "none"}], "meta-GGAs": [{"method": "LAK", "program": "VASP 6.6.1", "values": {"volume": 12.57, "a": 3.647, "b": 12.31, "c": 10.08}, "minus_measured": {"volume": -0.24, "a": -0.022, "b": -0.075, "c": -0.067}, "volume_above_measured_percent": -1.9, "magnetic_order": "antiferromagnetic"}, {"method": "MS2", "program": "VASP 6.6.1", "notes": ["In our tests on magnetic metals, MS2's runs in VASP on one structure settled in states up to 0.17 eV per atom apart."], "values": {"volume": 12.2, "a": 3.62, "b": 12.16, "c": 9.981}, "minus_measured": {"volume": -0.61, "a": -0.049, "b": -0.225, "c": -0.166}, "volume_above_measured_percent": -4.7, "magnetic_order": "antiferromagnetic, undecided"}, {"method": "OFR2", "program": "VASP 6.6.1", "values": {"volume": 12.18, "a": 3.624, "b": 12.123, "c": 9.983}, "minus_measured": {"volume": -0.63, "a": -0.045, "b": -0.262, "c": -0.164}, "volume_above_measured_percent": -4.9, "magnetic_order": "none"}, {"method": "revTPSS", "program": "VASP 6.6.1", "values": {"volume": 12.1, "a": 3.626, "b": 12.078, "c": 9.948}, "minus_measured": {"volume": -0.71, "a": -0.043, "b": -0.307, "c": -0.199}, "volume_above_measured_percent": -5.5, "magnetic_order": "none"}, {"method": "r²SCAN", "program": "our DFT code", "values": {"volume": 12.18, "a": 3.626, "b": 12.121, "c": 9.977}, "minus_measured": {"volume": -0.63, "a": -0.043, "b": -0.264, "c": -0.17}, "volume_above_measured_percent": -4.9, "magnetic_order": "none", "vCPU_hours": 3.3, "longest_run": "Our DFT code, r²SCAN single point (18 atoms, 144 k-points, spin-polarised, light settings): 2.1 min on 16 vCPUs (AMD EPYC)"}, {"method": "r²SCAN", "program": "VASP 6.6.1", "values": {"volume": 12.16, "a": 3.623, "b": 12.115, "c": 9.97}, "minus_measured": {"volume": -0.65, "a": -0.046, "b": -0.27, "c": -0.177}, "volume_above_measured_percent": -5.1, "magnetic_order": "none"}, {"method": "r²SCAN", "program": "ABINIT 10.8.3", "values": {"volume": 12.16, "a": 3.622, "b": 12.118, "c": 9.974}, "minus_measured": {"volume": -0.65, "a": -0.047, "b": -0.267, "c": -0.173}, "volume_above_measured_percent": -5.0, "magnetic_order": "none"}, {"method": "r²SCAN+D3", "program": "our DFT code", "values": {"volume": 12.01, "a": 3.612, "b": 12.058, "c": 9.924}, "minus_measured": {"volume": -0.8, "a": -0.057, "b": -0.327, "c": -0.223}, "volume_above_measured_percent": -6.3, "magnetic_order": "none", "vCPU_hours": 2.4, "longest_run": "Our DFT code, r²SCAN+D3 single point (18 atoms, 180 k-points, spin-polarised, light settings): 1.9 min on 16 vCPUs (Intel Xeon)"}, {"method": "r²SCAN+D4", "program": "our DFT code", "values": {"volume": 12.07, "a": 3.617, "b": 12.079, "c": 9.944}, "minus_measured": {"volume": -0.74, "a": -0.052, "b": -0.306, "c": -0.203}, "volume_above_measured_percent": -5.8, "magnetic_order": "none", "vCPU_hours": 3.2, "longest_run": "Our DFT code, r²SCAN+D4 single point (18 atoms, 162 k-points, spin-polarised, light settings): 3.1 min on 16 vCPUs (Intel Xeon)"}, {"method": "r²SCAN+rVV10", "program": "our DFT code", "values": {"volume": 12.12, "a": 3.621, "b": 12.1, "c": 9.96}, "minus_measured": {"volume": -0.69, "a": -0.048, "b": -0.285, "c": -0.187}, "volume_above_measured_percent": -5.3, "magnetic_order": "none", "vCPU_hours": 2.8, "longest_run": "Our DFT code, r²SCAN+rVV10 single point (18 atoms, 162 k-points, spin-polarised, light settings): 1.9 min on 16 vCPUs (AMD EPYC)"}, {"method": "r²SCAN-L", "program": "VASP 6.6.1", "values": {"volume": 12.3, "a": 3.628, "b": 12.169, "c": 10.032}, "minus_measured": {"volume": -0.51, "a": -0.041, "b": -0.216, "c": -0.115}, "volume_above_measured_percent": -3.9, "magnetic_order": "none"}], "hybrid functionals": [{"method": "B3LYP", "program": "our DFT code", "values": {"volume": 12.41, "a": 3.619, "b": 12.221, "c": 10.098}, "minus_measured": {"volume": -0.4, "a": -0.05, "b": -0.164, "c": -0.049}, "volume_above_measured_percent": -3.1, "magnetic_order": "ferrimagnetic", "vCPU_hours": 20, "longest_run": "Our DFT code, B3LYP relaxation (18 atoms, 81 k-points, spin-polarised, 5 steps): 25 min on 16 vCPUs (AMD EPYC)"}, {"method": "HSE06", "program": "our DFT code", "values": {"volume": 12.0, "a": 3.588, "b": 12.097, "c": 9.953}, "minus_measured": {"volume": -0.81, "a": -0.081, "b": -0.288, "c": -0.194}, "volume_above_measured_percent": -6.3, "magnetic_order": "none", "vCPU_hours": 6.8, "longest_run": "Our DFT code, HSE06 relaxation (18 atoms, 81 k-points, 5 steps): 4.6 min on 16 vCPUs (AMD EPYC)"}, {"method": "HSE06+D3", "program": "our DFT code", "values": {"volume": 11.57, "a": 3.553, "b": 11.936, "c": 9.819}, "minus_measured": {"volume": -1.24, "a": -0.116, "b": -0.449, "c": -0.328}, "volume_above_measured_percent": -9.7, "magnetic_order": "none", "vCPU_hours": 21, "longest_run": "Our DFT code, HSE06+D3 relaxation (18 atoms, 81 k-points, spin-polarised, 6 steps): 23 min on 16 vCPUs (AMD EPYC)"}, {"method": "HSEsol", "program": "our DFT code", "values": {"volume": 11.79, "a": 3.571, "b": 12.021, "c": 9.89}, "minus_measured": {"volume": -1.02, "a": -0.098, "b": -0.364, "c": -0.257}, "volume_above_measured_percent": -7.9, "magnetic_order": "none", "vCPU_hours": 7.0, "longest_run": "Our DFT code, HSEsol single point (18 atoms, 81 k-points, spin-polarised): 5.0 min on 16 vCPUs (AMD EPYC)"}, {"method": "PBE0", "program": "our DFT code", "values": {"volume": 12.12, "a": 3.596, "b": 12.165, "c": 9.977}, "minus_measured": {"volume": -0.69, "a": -0.073, "b": -0.22, "c": -0.17}, "volume_above_measured_percent": -5.4, "magnetic_order": "ferrimagnetic", "vCPU_hours": 29, "longest_run": "Our DFT code, PBE0 single point (18 atoms, 81 k-points, spin-polarised): 42 min on 16 vCPUs (Intel Xeon)"}, {"method": "r²SCAN0", "program": "our DFT code", "values": {"volume": 12.59, "a": 3.673, "b": 12.33, "c": 10.008}, "minus_measured": {"volume": -0.22, "a": 0.004, "b": -0.055, "c": -0.139}, "volume_above_measured_percent": -1.7, "magnetic_order": "ferrimagnetic", "vCPU_hours": 35, "longest_run": "Our DFT code, r²SCAN0 relaxation (18 atoms, 81 k-points, spin-polarised, 8 steps): 62 min on 16 vCPUs (Intel Xeon)"}, {"method": "r²SCANh", "program": "our DFT code", "values": {"volume": 12.01, "a": 3.602, "b": 12.08, "c": 9.939}, "minus_measured": {"volume": -0.8, "a": -0.067, "b": -0.305, "c": -0.208}, "volume_above_measured_percent": -6.2, "magnetic_order": "none", "vCPU_hours": 30, "longest_run": "Our DFT code, r²SCANh relaxation (18 atoms, 81 k-points, spin-polarised, 5 steps): 32 min on 16 vCPUs (Intel Xeon)"}]}, "without_a_value": [{"methods": ["PBE+U in our DFT code"], "why": "Our set-up doesn't run it: PBE+U's Hubbard U and elements' energies were fitted to oxides, and don't hold in an alloy."}, {"methods": ["SCAN in VASP"], "why": "Our set-up doesn't run it."}]}